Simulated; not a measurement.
{"formula": "Nb3Br8", "space_group": "R-3m", "property": "magnetic order and moments", "units": {}, "notes": ["The measured volume is a single paper's, mostly at room temperature, and other papers' can differ from it by 1 or 2%.", "The starting structure is a measured one from the Crystallography Open Database, with 22 atoms in the primitive cell.", "Each ground state has the lowest of a few collinear magnetic orders, which needn't be the real crystal's.", "A method without structure_from relaxed the crystal itself. Its time sums all of its runs on this crystal, with any search of magnetic orders. A method with structure_from starts from that ground state, whose runs its time leaves out, and so does one with relaxed_again_from, which then relaxes the crystal by its own method. Runs on elements and free atoms, which many crystals share, are mostly left out too. Machines differ, so like runs' times can differ severalfold. K-points are counted before symmetry."], "caution": "Some of these results are doubtful; see the notes after them.", "measured": [{"quantity": "magnetic order", "value": "none", "conditions": "with a singlet ground state, by magnetic susceptibility, on an assembly of single crystals", "source": "Pasco et al., arXiv:1907.10108, 2019"}], "calculated": {"the local density approximation": [{"method": "LDA, among collinear orders", "program": "our DFT code", "values": {"magnetic order": "none"}, "volume_above_measured_percent": -6.2, "vCPU_hours": 0.62, "longest_run": "Our DFT code, LDA single point (22 atoms, 49 k-points, spin-polarised, light settings): 25 s on 4 vCPUs (AMD EPYC)"}], "GGAs": [{"method": "BLYP, among collinear orders", "program": "our DFT code", "qualified_as": {"magnetic order": "undecided"}, "caution": "Some of these results are doubtful; see the notes after them.", "values": {"magnetic order": "antiferromagnetic"}, "volume_above_measured_percent": 99.5, "vCPU_hours": 1.9, "longest_run": "Our DFT code, BLYP relaxation (22 atoms, 32 k-points, 28 steps): 2.4 min on 4 vCPUs (AMD EPYC)"}, {"method": "PBE, among collinear orders", "program": "our DFT code", "values": {"magnetic order": "antiferromagnetic"}, "volume_above_measured_percent": 14.5, "vCPU_hours": 1.6, "longest_run": "Our DFT code, PBE single point with band energies (22 atoms, 81 k-points, bands at 48 k-points, spin-polarised): 78 s on 16 vCPUs (Intel Xeon)"}, {"method": "PBEsol, among collinear orders", "program": "our DFT code", "values": {"magnetic order": "none"}, "volume_above_measured_percent": 0.0, "vCPU_hours": 0.59, "longest_run": "Our DFT code, PBEsol single point (22 atoms, 32 k-points, spin-polarised, light settings): 31 s on 4 vCPUs (AMD EPYC)"}, {"method": "revPBE, among collinear orders", "program": "our DFT code", "qualified_as": {"magnetic order": "undecided"}, "caution": "Some of these results are doubtful; see the notes after them.", "values": {"magnetic order": "antiferromagnetic"}, "volume_above_measured_percent": 42.5, "vCPU_hours": 1.4, "longest_run": "Our DFT code, revPBE single point with band energies (22 atoms, 50 k-points, bands at 42 k-points, spin-polarised): 52 s on 16 vCPUs (AMD EPYC)"}, {"method": "RPBE, among collinear orders", "program": "our DFT code", "qualified_as": {"magnetic order": "undecided"}, "caution": "Some of these results are doubtful; see the notes after them.", "values": {"magnetic order": "antiferromagnetic"}, "volume_above_measured_percent": 32.8, "vCPU_hours": 1.4, "longest_run": "Our DFT code, RPBE single point with band energies (22 atoms, 50 k-points, bands at 28 k-points, spin-polarised): 27 s on 16 vCPUs (AMD EPYC)"}], "GGAs with dispersion forces": [{"method": "BEEF-vdW, among collinear orders", "program": "VASP 6.6.1", "values": {"magnetic order": "antiferromagnetic"}, "volume_above_measured_percent": 10.3}, {"method": "optB86b-vdW, among collinear orders", "program": "VASP 6.6.1", "values": {"magnetic order": "none"}, "volume_above_measured_percent": -0.5}, {"method": "rev-vdW-DF2, among collinear orders", "program": "VASP 6.6.1", "values": {"magnetic order": "none"}, "volume_above_measured_percent": -0.3}, {"method": "vdW-DF-cx, among collinear orders", "program": "VASP 6.6.1", "values": {"magnetic order": "none"}, "volume_above_measured_percent": -1.7}, {"method": "vdW-DF2, among collinear orders", "program": "VASP 6.6.1", "values": {"magnetic order": "antiferromagnetic"}, "volume_above_measured_percent": 11.8}, {"method": "vdW-DF3-opt2, among collinear orders", "program": "VASP 6.6.1", "values": {"magnetic order": "none"}, "volume_above_measured_percent": -1.5}], "meta-GGAs": [{"method": "LAK, among collinear orders", "program": "VASP 6.6.1", "values": {"magnetic order": "antiferromagnetic"}, "volume_above_measured_percent": 7.2}, {"method": "MS2, among collinear orders", "program": "VASP 6.6.1", "values": {"magnetic order": "antiferromagnetic"}, "volume_above_measured_percent": 6.8}, {"method": "r²SCAN+D3, among collinear orders", "program": "our DFT code", "values": {"magnetic order": "antiferromagnetic"}, "volume_above_measured_percent": 0.8, "vCPU_hours": 1.8, "longest_run": "Our DFT code, r²SCAN+D3 single point with band energies (22 atoms, 81 k-points, bands at 39 k-points, spin-polarised): 56 s on 16 vCPUs (AMD EPYC)"}, {"method": "r²SCAN+D4, among collinear orders", "program": "our DFT code", "values": {"magnetic order": "antiferromagnetic"}, "volume_above_measured_percent": 2.5, "vCPU_hours": 2.0, "longest_run": "Our DFT code, r²SCAN+D4 single point with band energies (22 atoms, 81 k-points, bands at 48 k-points, spin-polarised): 2.0 min on 16 vCPUs (Intel Xeon)"}, {"method": "r²SCAN+rVV10, among collinear orders", "program": "our DFT code", "values": {"magnetic order": "antiferromagnetic"}, "volume_above_measured_percent": 0.5, "vCPU_hours": 1.9, "longest_run": "Our DFT code, r²SCAN+rVV10 single point with band energies (22 atoms, 81 k-points, bands at 28 k-points, spin-polarised): 53 s on 16 vCPUs (AMD EPYC)"}, {"method": "r²SCAN, among collinear orders", "program": "our DFT code", "values": {"magnetic order": "antiferromagnetic"}, "volume_above_measured_percent": 5.9, "vCPU_hours": 2.0, "longest_run": "Our DFT code, r²SCAN single point with band energies (22 atoms, 81 k-points, bands at 48 k-points, spin-polarised): 2.0 min on 16 vCPUs (Intel Xeon)"}, {"method": "SCAN, among collinear orders", "program": "VASP 6.6.1", "values": {"magnetic order": "antiferromagnetic"}, "volume_above_measured_percent": 4.6}], "hybrid functionals": [{"method": "B3LYP, among a few collinear orders from r²SCAN's search", "program": "our DFT code", "qualified_as": {"magnetic order": "undecided"}, "caution": "Some of these results are doubtful; see the notes after them.", "values": {"magnetic order": "antiferromagnetic"}, "volume_above_measured_percent": 72.1, "vCPU_hours": 15, "longest_run": "Our DFT code, B3LYP relaxation (22 atoms, 16 k-points, spin-polarised, 18 steps): 10 min on 16 vCPUs (AMD EPYC)"}, {"method": "HSE06+D3, among a few collinear orders from r²SCAN's search", "program": "our DFT code", "values": {"magnetic order": "antiferromagnetic"}, "volume_above_measured_percent": -4.5, "vCPU_hours": 9.6, "longest_run": "Our DFT code, HSE06+D3 single point (22 atoms, 25 k-points, spin-polarised): 9.4 min on 16 vCPUs (AMD EPYC)"}, {"method": "HSE06, among a few collinear orders from r²SCAN's search", "program": "our DFT code", "values": {"magnetic order": "antiferromagnetic"}, "volume_above_measured_percent": 12.8, "vCPU_hours": 7.4, "longest_run": "Our DFT code, HSE06 relaxation (22 atoms, 16 k-points, spin-polarised, 8 steps): 4.4 min on 16 vCPUs (AMD EPYC)"}, {"method": "HSEsol, among a few collinear orders from r²SCAN's search", "program": "our DFT code", "values": {"magnetic order": "antiferromagnetic"}, "volume_above_measured_percent": 2.3, "vCPU_hours": 14, "longest_run": "Our DFT code, HSEsol relaxation (22 atoms, 16 k-points, spin-polarised, 6 steps): 16 min on 16 vCPUs (AMD EPYC)"}, {"method": "PBE0, among a few collinear orders from r²SCAN's search", "program": "our DFT code", "values": {"magnetic order": "antiferromagnetic"}, "volume_above_measured_percent": 13.1, "vCPU_hours": 9.7, "longest_run": "Our DFT code, PBE0 single point (22 atoms, 16 k-points, spin-polarised): 6.5 min on 16 vCPUs (Intel Xeon)"}, {"method": "r²SCAN0, among a few collinear orders from r²SCAN's search", "program": "our DFT code", "values": {"magnetic order": "antiferromagnetic"}, "volume_above_measured_percent": 5.2, "vCPU_hours": 7.7, "longest_run": "Our DFT code, r²SCAN0 single point, with its SCF unconverged (22 atoms, 16 k-points, spin-polarised): 3.1 min on 16 vCPUs (Intel Xeon)"}, {"method": "r²SCANh, among a few collinear orders from r²SCAN's search", "program": "our DFT code", "values": {"magnetic order": "antiferromagnetic"}, "volume_above_measured_percent": 5.7, "vCPU_hours": 9.3, "longest_run": "Our DFT code, r²SCANh single point, with its SCF unconverged (22 atoms, 16 k-points, spin-polarised): 11 min on 16 vCPUs (Intel Xeon)"}]}, "without_a_value": [{"methods": ["r²SCAN-L in VASP"], "why": "It gave no result. The electrons settled in another state when the bands were calculated."}, {"methods": ["OFR2 in VASP"], "why": "It gave no result. The electrons did not reach self-consistency."}], "notes_on_the_results": {"notes_on_several_methods": [{"methods": ["AM05, among collinear orders", "BLYP, among collinear orders", "revPBE, among collinear orders", "RPBE, among collinear orders", "revTPSS, among collinear orders", "B3LYP, among a few collinear orders from r²SCAN's search"], "note": "Its relaxation moved far from the starting structure, so its bonding may differ from the real crystal's."}, {"methods": ["AM05, among collinear orders", "BLYP, among collinear orders", "revPBE, among collinear orders", "RPBE, among collinear orders", "B3LYP, among a few collinear orders from r²SCAN's search"], "note": "Its layers, chains or molecules are all but unbound in this functional, so its volume probably depends on where the relaxation stopped."}]}}